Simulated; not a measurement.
{"formula": "CoSb2O6", "space_group": "P4_2/mnm", "property": "cell", "units": {"volume": "Å³ per atom", "a": "Å", "c": "Å"}, "notes": ["The measured volume is a single paper's, mostly at room temperature, and other papers' can differ from it by 1 or 2%.", "A calculated cell leaves out zero-point and thermal expansion, unless its method names them.", "The starting structure is a measured one from the Crystallography Open Database, with 18 atoms in the primitive cell.", "The ground states with a U are in r²SCAN+U (U = 2.3 eV on Co) and PBE+U (U = 3.32 eV on Co).", "Each ground state has the lowest of a few collinear magnetic orders, which needn't be the real crystal's.", "A method without structure_from relaxed the crystal itself. Its time sums all of its runs on this crystal, with any search of magnetic orders. A method with structure_from starts from that ground state, whose runs its time leaves out, and so does one with relaxed_again_from, which then relaxes the crystal by its own method. Runs on elements and free atoms, which many crystals share, are mostly left out too. Machines differ, so like runs' times can differ severalfold. K-points are counted before symmetry."], "notes_on_several_methods": [{"methods": ["LDA", "AM05", "BLYP", "PBE", "PBEsol", "revPBE", "RPBE", "BEEF-vdW", "optB86b-vdW", "optB88-vdW", "PBE+D3", "rev-vdW-DF2", "revPBE+D3", "rVV10", "vdW-DF-cx", "vdW-DF2", "vdW-DF3-opt2", "revTPSS", "r²SCAN in VASP 6.6.1"], "note": "The ground state's runs didn't search the filling of the open d or f shell, so a state of lower energy, perhaps with a gap, may have been missed."}], "measured": [{"quantity": "volume", "value": 11.14, "conditions": "at an unlisted temperature", "source": "Reimers et al., Journal of Solid State Chemistry 83, 20, 1989; COD 1530639"}, {"quantity": "a", "value": 4.65, "conditions": "at an unlisted temperature", "source": "Reimers et al., Journal of Solid State Chemistry 83, 20, 1989; COD 1530639"}, {"quantity": "c", "value": 9.276, "conditions": "at an unlisted temperature", "source": "Reimers et al., Journal of Solid State Chemistry 83, 20, 1989; COD 1530639"}], "calculated": {"the local density approximation": [{"method": "LDA", "program": "our DFT code", "values": {"volume": 10.99, "a": 4.61, "c": 9.308}, "minus_measured": {"volume": -0.15, "a": -0.04, "c": 0.032}, "volume_above_measured_percent": -1.4, "magnetic_order": "antiferromagnetic", "vCPU_hours": 2.0, "longest_run": "Our DFT code, LDA single point with band energies (36 atoms, 224 k-points, bands at 130 k-points, spin-polarised): 1.9 min on 16 vCPUs (AMD EPYC)"}], "GGAs": [{"method": "AM05", "program": "VASP 6.6.1", "values": {"volume": 11.38, "a": 4.674, "c": 9.377}, "minus_measured": {"volume": 0.24, "a": 0.024, "c": 0.101}, "volume_above_measured_percent": 2.1, "magnetic_order": "antiferromagnetic, undecided"}, {"method": "BLYP", "program": "our DFT code", "values": {"volume": 12.12, "a": 4.777, "c": 9.562}, "minus_measured": {"volume": 0.98, "a": 0.127, "c": 0.286}, "volume_above_measured_percent": 8.8, "magnetic_order": "antiferromagnetic", "vCPU_hours": 3.8, "longest_run": "Our DFT code, BLYP single point with band energies (36 atoms, 216 k-points, bands at 122 k-points, spin-polarised): 5.7 min on 16 vCPUs (AMD EPYC)"}, {"method": "PBE", "program": "our DFT code", "values": {"volume": 11.74, "a": 4.724, "c": 9.466}, "minus_measured": {"volume": 0.6, "a": 0.074, "c": 0.19}, "volume_above_measured_percent": 5.3, "magnetic_order": "antiferromagnetic", "vCPU_hours": 2.8, "longest_run": "Our DFT code, PBE single point with band energies (36 atoms, 216 k-points, bands at 129 k-points, spin-polarised): 3.8 min on 16 vCPUs (Intel Xeon)"}, {"method": "PBEsol", "program": "our DFT code", "values": {"volume": 11.32, "a": 4.661, "c": 9.379}, "minus_measured": {"volume": 0.18, "a": 0.011, "c": 0.103}, "volume_above_measured_percent": 1.6, "magnetic_order": "antiferromagnetic", "vCPU_hours": 4.3, "longest_run": "Our DFT code, PBEsol single point with band energies (36 atoms, 256 k-points, bands at 129 k-points, spin-polarised): 6.0 min on 16 vCPUs (Intel Xeon)"}, {"method": "revPBE", "program": "our DFT code", "values": {"volume": 11.97, "a": 4.762, "c": 9.498}, "minus_measured": {"volume": 0.83, "a": 0.112, "c": 0.222}, "volume_above_measured_percent": 7.4, "magnetic_order": "antiferromagnetic", "vCPU_hours": 3.5, "longest_run": "Our DFT code, revPBE single point with band energies (36 atoms, 216 k-points, bands at 129 k-points, spin-polarised): 4.8 min on 16 vCPUs (Intel Xeon)"}, {"method": "RPBE", "program": "our DFT code", "values": {"volume": 12.05, "a": 4.776, "c": 9.512}, "minus_measured": {"volume": 0.91, "a": 0.126, "c": 0.236}, "volume_above_measured_percent": 8.2, "magnetic_order": "antiferromagnetic", "vCPU_hours": 3.1, "longest_run": "Our DFT code, RPBE single point with band energies (36 atoms, 216 k-points, bands at 120 k-points, spin-polarised): 3.1 min on 16 vCPUs (Intel Xeon)"}], "GGAs with dispersion forces": [{"method": "BEEF-vdW", "program": "VASP 6.6.1", "values": {"volume": 11.87, "a": 4.743, "c": 9.5}, "minus_measured": {"volume": 0.73, "a": 0.093, "c": 0.224}, "volume_above_measured_percent": 6.5, "magnetic_order": "antiferromagnetic, undecided"}, {"method": "optB86b-vdW", "program": "VASP 6.6.1", "values": {"volume": 11.52, "a": 4.685, "c": 9.451}, "minus_measured": {"volume": 0.38, "a": 0.035, "c": 0.175}, "volume_above_measured_percent": 3.4, "magnetic_order": "antiferromagnetic"}, {"method": "optB88-vdW", "program": "VASP 6.6.1", "values": {"volume": 11.64, "a": 4.7, "c": 9.482}, "minus_measured": {"volume": 0.5, "a": 0.05, "c": 0.206}, "volume_above_measured_percent": 4.4, "magnetic_order": "antiferromagnetic"}, {"method": "PBE+D3", "program": "our DFT code", "caution": "Some of these results are doubtful; see the notes after them.", "values": {"volume": 11.62, "a": 4.695, "c": 9.489}, "minus_measured": {"volume": 0.48, "a": 0.045, "c": 0.213}, "volume_above_measured_percent": 4.3, "magnetic_order": "antiferromagnetic", "vCPU_hours": 2.8, "longest_run": "Our DFT code, PBE+D3 single point with band energies (36 atoms, 216 k-points, bands at 129 k-points, spin-polarised): 3.3 min on 16 vCPUs (Intel Xeon)", "notes_on_the_results": {"notes": ["D3's coefficients change steeply with this crystal's size, which may have given it a false cell, energy, modulus or magnetic order."]}}, {"method": "rev-vdW-DF2", "program": "VASP 6.6.1", "values": {"volume": 11.55, "a": 4.688, "c": 9.461}, "minus_measured": {"volume": 0.41, "a": 0.038, "c": 0.185}, "volume_above_measured_percent": 3.7, "magnetic_order": "antiferromagnetic"}, {"method": "revPBE+D3", "program": "our DFT code", "caution": "Some of these results are doubtful; see the notes after them.", "values": {"volume": 11.6, "a": 4.692, "c": 9.49}, "minus_measured": {"volume": 0.46, "a": 0.042, "c": 0.214}, "volume_above_measured_percent": 4.1, "magnetic_order": "antiferromagnetic", "vCPU_hours": 3.5, "longest_run": "Our DFT code, revPBE+D3 single point with band energies (36 atoms, 216 k-points, bands at 129 k-points, spin-polarised): 2.9 min on 16 vCPUs (Intel Xeon)", "notes_on_the_results": {"notes": ["D3's coefficients change steeply with this crystal's size, which may have given it a false cell, energy, modulus or magnetic order."]}}, {"method": "rVV10", "program": "VASP 6.6.1", "values": {"volume": 11.91, "a": 4.732, "c": 9.575}, "minus_measured": {"volume": 0.77, "a": 0.082, "c": 0.299}, "volume_above_measured_percent": 6.9, "magnetic_order": "antiferromagnetic"}, {"method": "vdW-DF-cx", "program": "VASP 6.6.1", "values": {"volume": 11.41, "a": 4.67, "c": 9.421}, "minus_measured": {"volume": 0.27, "a": 0.02, "c": 0.145}, "volume_above_measured_percent": 2.4, "magnetic_order": "antiferromagnetic"}, {"method": "vdW-DF2", "program": "VASP 6.6.1", "values": {"volume": 12.39, "a": 4.798, "c": 9.691}, "minus_measured": {"volume": 1.25, "a": 0.148, "c": 0.415}, "volume_above_measured_percent": 11.2, "magnetic_order": "antiferromagnetic"}, {"method": "vdW-DF3-opt2", "program": "VASP 6.6.1", "values": {"volume": 11.5, "a": 4.68, "c": 9.453}, "minus_measured": {"volume": 0.36, "a": 0.03, "c": 0.177}, "volume_above_measured_percent": 3.2, "magnetic_order": "antiferromagnetic"}], "meta-GGAs": [{"method": "LAK", "program": "VASP 6.6.1", "values": {"volume": 11.57, "a": 4.702, "c": 9.418}, "minus_measured": {"volume": 0.43, "a": 0.052, "c": 0.142}, "volume_above_measured_percent": 3.8, "magnetic_order": "antiferromagnetic, undecided"}, {"method": "MS2", "program": "VASP 6.6.1", "values": {"volume": 11.4, "a": 4.677, "c": 9.379}, "minus_measured": {"volume": 0.26, "a": 0.027, "c": 0.103}, "volume_above_measured_percent": 2.3, "magnetic_order": "antiferromagnetic"}, {"method": "r²SCAN", "program": "our DFT code", "values": {"volume": 11.26, "a": 4.662, "c": 9.328}, "minus_measured": {"volume": 0.12, "a": 0.012, "c": 0.052}, "volume_above_measured_percent": 1.1, "magnetic_order": "antiferromagnetic", "vCPU_hours": 2.1, "longest_run": "Our DFT code, r²SCAN single point with band energies (36 atoms, 216 k-points, bands at 61 k-points, spin-polarised): 3.9 min on 16 vCPUs (Intel Xeon)"}, {"method": "r²SCAN", "program": "VASP 6.6.1", "values": {"volume": 11.29, "a": 4.665, "c": 9.34}, "minus_measured": {"volume": 0.15, "a": 0.015, "c": 0.064}, "volume_above_measured_percent": 1.4, "magnetic_order": "antiferromagnetic, undecided"}, {"method": "r²SCAN+D3", "program": "our DFT code", "values": {"volume": 11.17, "a": 4.648, "c": 9.311}, "minus_measured": {"volume": 0.03, "a": -0.002, "c": 0.035}, "volume_above_measured_percent": 0.3, "magnetic_order": "antiferromagnetic", "vCPU_hours": 2.2, "longest_run": "Our DFT code, r²SCAN+D3 single point (36 atoms, 216 k-points, spin-polarised): 2.4 min on 16 vCPUs (Intel Xeon)"}, {"method": "r²SCAN+D4", "program": "our DFT code", "values": {"volume": 11.19, "a": 4.649, "c": 9.314}, "minus_measured": {"volume": 0.05, "a": -0.001, "c": 0.038}, "volume_above_measured_percent": 0.4, "magnetic_order": "antiferromagnetic", "vCPU_hours": 2.4, "longest_run": "Our DFT code, r²SCAN+D4 single point with band energies (36 atoms, 216 k-points, bands at 61 k-points, spin-polarised): 3.5 min on 16 vCPUs (Intel Xeon)"}, {"method": "r²SCAN+rVV10", "program": "our DFT code", "values": {"volume": 11.18, "a": 4.646, "c": 9.318}, "minus_measured": {"volume": 0.04, "a": -0.004, "c": 0.042}, "volume_above_measured_percent": 0.3, "magnetic_order": "antiferromagnetic", "vCPU_hours": 2.9, "longest_run": "Our DFT code, r²SCAN+rVV10 single point with band energies (36 atoms, 216 k-points, bands at 61 k-points, spin-polarised): 3.5 min on 16 vCPUs (Intel Xeon)"}], "functionals with a Hubbard U": [{"method": "PBE+U", "program": "our DFT code", "values": {"volume": 11.77, "a": 4.738, "c": 9.442}, "minus_measured": {"volume": 0.63, "a": 0.088, "c": 0.166}, "volume_above_measured_percent": 5.7, "magnetic_order": "antiferromagnetic", "vCPU_hours": 1.8, "longest_run": "Our DFT code, PBE+U single point with band energies (36 atoms, 96 k-points, bands at 61 k-points, spin-polarised): 2.9 min on 16 vCPUs (Intel Xeon)"}, {"method": "r²SCAN+U", "program": "our DFT code", "values": {"volume": 11.31, "a": 4.671, "c": 9.327}, "minus_measured": {"volume": 0.17, "a": 0.021, "c": 0.051}, "volume_above_measured_percent": 1.5, "magnetic_order": "antiferromagnetic", "vCPU_hours": 1.4, "longest_run": "Our DFT code, r²SCAN+U single point with band energies (36 atoms, 96 k-points, bands at 52 k-points, spin-polarised): 90 s on 16 vCPUs (AMD EPYC)"}], "hybrid functionals": [{"method": "B3LYP", "program": "our DFT code", "values": {"volume": 11.55, "a": 4.71, "c": 9.373}, "minus_measured": {"volume": 0.41, "a": 0.06, "c": 0.097}, "volume_above_measured_percent": 3.7, "magnetic_order": "antiferromagnetic", "vCPU_hours": 18, "longest_run": "Our DFT code, B3LYP single point (36 atoms, 32 k-points, spin-polarised): 5.0 min on 32 vCPUs (AMD EPYC)"}, {"method": "HSE06", "program": "our DFT code", "values": {"volume": 11.23, "a": 4.667, "c": 9.282}, "minus_measured": {"volume": 0.09, "a": 0.017, "c": 0.006}, "volume_above_measured_percent": 0.8, "magnetic_order": "antiferromagnetic", "vCPU_hours": 20, "longest_run": "Our DFT code, HSE06 relaxation (18 atoms, 64 k-points, spin-polarised, 5 steps): 5.1 min on 16 vCPUs (AMD EPYC)"}, {"method": "HSE06+D3", "program": "our DFT code", "caution": "Some of these results are doubtful; see the notes after them.", "values": {"volume": 11.02, "a": 4.632, "c": 9.244}, "minus_measured": {"volume": -0.12, "a": -0.018, "c": -0.032}, "volume_above_measured_percent": -1.1, "magnetic_order": "antiferromagnetic", "vCPU_hours": 22, "longest_run": "Our DFT code, HSE06+D3 single point (36 atoms, 32 k-points, spin-polarised): 10 min on 32 vCPUs (Intel Xeon)", "notes_on_the_results": {"notes": ["D3's coefficients change steeply with this crystal's size, which may have given it a false cell, energy, modulus or magnetic order."]}}, {"method": "HSEsol", "program": "our DFT code", "values": {"volume": 10.97, "a": 4.626, "c": 9.228}, "minus_measured": {"volume": -0.17, "a": -0.024, "c": -0.048}, "volume_above_measured_percent": -1.6, "magnetic_order": "antiferromagnetic", "vCPU_hours": 94, "longest_run": "Our DFT code, HSEsol relaxation (36 atoms, 32 k-points, spin-polarised, 6 steps): 79 min on 32 vCPUs (Intel Xeon)"}, {"method": "PBE0", "program": "our DFT code", "values": {"volume": 11.22, "a": 4.665, "c": 9.283}, "minus_measured": {"volume": 0.08, "a": 0.015, "c": 0.007}, "volume_above_measured_percent": 0.7, "magnetic_order": "antiferromagnetic", "vCPU_hours": 27, "longest_run": "Our DFT code, PBE0 single point (36 atoms, 32 k-points, spin-polarised): 17 min on 32 vCPUs (Intel Xeon)"}, {"method": "r²SCAN0", "program": "our DFT code", "values": {"volume": 11.01, "a": 4.634, "c": 9.231}, "minus_measured": {"volume": -0.13, "a": -0.016, "c": -0.045}, "volume_above_measured_percent": -1.2, "magnetic_order": "antiferromagnetic", "vCPU_hours": 25, "longest_run": "Our DFT code, r²SCAN0 single point (36 atoms, 32 k-points, spin-polarised): 11 min on 32 vCPUs (Intel Xeon)"}, {"method": "r²SCANh", "program": "our DFT code", "values": {"volume": 11.15, "a": 4.651, "c": 9.281}, "minus_measured": {"volume": 0.01, "a": 0.001, "c": 0.005}, "volume_above_measured_percent": 0.1, "magnetic_order": "antiferromagnetic", "vCPU_hours": 17, "longest_run": "Our DFT code, r²SCANh single point (36 atoms, 32 k-points, spin-polarised): 5.5 min on 32 vCPUs (AMD EPYC)"}]}, "without_a_value": [{"methods": ["SCAN in VASP"], "why": "Our set-up doesn't run it."}, {"methods": ["OFR2 in VASP"], "why": "Our set-up doesn't run it."}]}